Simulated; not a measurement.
{"formula": "ScRh3", "space_group": "Pm-3m", "property": "cell", "units": {"volume": "Å³ per atom", "a": "Å"}, "notes": ["The measured volume is a single paper's, mostly at room temperature, and other papers' can differ from it by 1 or 2%.", "A calculated cell leaves out zero-point and thermal expansion, unless its method names them.", "The starting structure is a measured one from the Crystallography Open Database, with 4 atoms in the primitive cell.", "Each ground state has the lowest of a few collinear magnetic orders, which needn't be the real crystal's.", "A method without structure_from relaxed the crystal itself. Its time sums all of its runs on this crystal, with any search of magnetic orders. A method with structure_from starts from that ground state, whose runs its time leaves out, and so does one with relaxed_again_from, which then relaxes the crystal by its own method. Runs on elements and free atoms, which many crystals share, are mostly left out too. Machines differ, so like runs' times can differ severalfold. K-points are counted before symmetry."], "measured": [{"quantity": "volume", "value": 14.83, "conditions": "at an unlisted temperature", "source": "Dwight et al., Acta Crystallographica 14, 75, 1961; COD 2310176"}, {"quantity": "a", "value": 3.9, "conditions": "at an unlisted temperature", "source": "Dwight et al., Acta Crystallographica 14, 75, 1961; COD 2310176"}], "calculated": {"learned potentials": [{"method": "MACE-MPA-0 (a learned potential that was trained on PBE), at its own relaxed structure and not DFT's", "program": "UPET 0.3.1; MACE 0.3.16; ASE 3.30", "calculation": "a look by learned potentials", "values": {"volume": 15.28}, "minus_measured": {"volume": 0.45}, "vCPU_hours": 0.45, "longest_run": "The learned potentials MACE-MPA-0, PET-MAD, PET-OMat and PET-OMATPES, relaxation in each (8 atoms): 59 s on 4 vCPUs (AMD EPYC)", "time_is_shared_with": ["PET-MAD", "PET-OMATPES", "PET-OMat"]}, {"method": "PET-MAD (a learned potential that was trained on r²SCAN), at its own relaxed structure and not DFT's", "program": "UPET 0.3.1; MACE 0.3.16; ASE 3.30", "calculation": "a look by learned potentials", "values": {"volume": 14.88}, "minus_measured": {"volume": 0.05}, "vCPU_hours": 0.45, "longest_run": "The learned potentials MACE-MPA-0, PET-MAD, PET-OMat and PET-OMATPES, relaxation in each (8 atoms): 59 s on 4 vCPUs (AMD EPYC)", "time_is_shared_with": ["PET-OMATPES", "PET-OMat", "MACE-MPA-0"]}, {"method": "PET-OMat (a learned potential that was trained on PBE), at its own relaxed structure and not DFT's", "program": "UPET 0.3.1; MACE 0.3.16; ASE 3.30", "calculation": "a look by learned potentials", "values": {"volume": 15.13}, "minus_measured": {"volume": 0.3}, "vCPU_hours": 0.45, "longest_run": "The learned potentials MACE-MPA-0, PET-MAD, PET-OMat and PET-OMATPES, relaxation in each (8 atoms): 59 s on 4 vCPUs (AMD EPYC)", "time_is_shared_with": ["PET-MAD", "PET-OMATPES", "MACE-MPA-0"]}, {"method": "PET-OMATPES (a learned potential that was trained on r²SCAN), at its own relaxed structure and not DFT's", "program": "UPET 0.3.1; MACE 0.3.16; ASE 3.30", "calculation": "a look by learned potentials", "values": {"volume": 14.85}, "minus_measured": {"volume": 0.02}, "vCPU_hours": 0.45, "longest_run": "The learned potentials MACE-MPA-0, PET-MAD, PET-OMat and PET-OMATPES, relaxation in each (8 atoms): 59 s on 4 vCPUs (AMD EPYC)", "time_is_shared_with": ["PET-MAD", "PET-OMat", "MACE-MPA-0"]}], "the local density approximation": [{"method": "LDA", "program": "our DFT code", "values": {"volume": 14.13, "a": 3.838}, "minus_measured": {"volume": -0.7, "a": -0.062}, "volume_above_measured_percent": -4.7, "magnetic_order": "none", "vCPU_hours": 0.27, "longest_run": "Our DFT code, LDA single point (8 atoms, 432 k-points, spin-polarised, light settings): 26 s on 4 vCPUs (Intel Xeon)"}], "GGAs": [{"method": "AM05", "program": "VASP 6.6.1", "values": {"volume": 14.45, "a": 3.866}, "minus_measured": {"volume": -0.38, "a": -0.034}, "volume_above_measured_percent": -2.6, "magnetic_order": "none"}, {"method": "BLYP", "program": "our DFT code", "values": {"volume": 15.86, "a": 3.989}, "minus_measured": {"volume": 1.03, "a": 0.089}, "volume_above_measured_percent": 7.0, "magnetic_order": "none", "vCPU_hours": 0.25, "longest_run": "Our DFT code, BLYP single point (8 atoms, 7×7×7 k-mesh, spin-polarised, light settings): 28 s on 4 vCPUs (Intel Xeon)"}, {"method": "PBE", "program": "VASP 6.6.1", "values": {"volume": 15.13, "a": 3.926}, "minus_measured": {"volume": 0.3, "a": 0.026}, "volume_above_measured_percent": 2.0, "magnetic_order": "none"}, {"method": "PBE", "program": "our DFT code", "values": {"volume": 15.13, "a": 3.926}, "minus_measured": {"volume": 0.3, "a": 0.026}, "volume_above_measured_percent": 2.0, "magnetic_order": "none", "vCPU_hours": 0.17, "longest_run": "Our DFT code, PBE single point with band energies (4 atoms, 686 k-points, bands at 140 k-points): 22 s on 4 vCPUs (Intel Xeon)"}, {"method": "PBEsol", "program": "our DFT code", "values": {"volume": 14.5, "a": 3.871}, "minus_measured": {"volume": -0.33, "a": -0.029}, "volume_above_measured_percent": -2.2, "magnetic_order": "none", "vCPU_hours": 0.27, "longest_run": "Our DFT code, PBEsol single point (8 atoms, 432 k-points, spin-polarised, light settings): 33 s on 4 vCPUs (Intel Xeon)"}, {"method": "PBEsol", "program": "VASP 6.6.1", "values": {"volume": 14.51, "a": 3.872}, "minus_measured": {"volume": -0.32, "a": -0.028}, "volume_above_measured_percent": -2.2, "magnetic_order": "none"}, {"method": "revPBE", "program": "our DFT code", "values": {"volume": 15.38, "a": 3.947}, "minus_measured": {"volume": 0.55, "a": 0.047}, "volume_above_measured_percent": 3.7, "magnetic_order": "none", "vCPU_hours": 0.25, "longest_run": "Our DFT code, revPBE single point (8 atoms, 432 k-points, spin-polarised, light settings): 27 s on 4 vCPUs (Intel Xeon)"}, {"method": "RPBE", "program": "our DFT code", "values": {"volume": 15.47, "a": 3.956}, "minus_measured": {"volume": 0.64, "a": 0.056}, "volume_above_measured_percent": 4.3, "magnetic_order": "none", "vCPU_hours": 0.25, "longest_run": "Our DFT code, RPBE single point (8 atoms, 432 k-points, spin-polarised, light settings): 41 s on 4 vCPUs (Intel Xeon)"}], "GGAs with dispersion forces": [{"method": "BEEF-vdW", "program": "VASP 6.6.1", "values": {"volume": 15.35, "a": 3.945}, "minus_measured": {"volume": 0.52, "a": 0.045}, "volume_above_measured_percent": 3.5, "magnetic_order": "none"}, {"method": "optB86b-vdW", "program": "VASP 6.6.1", "values": {"volume": 14.78, "a": 3.896}, "minus_measured": {"volume": -0.05, "a": -0.004}, "volume_above_measured_percent": -0.3, "magnetic_order": "none"}, {"method": "optB88-vdW", "program": "VASP 6.6.1", "values": {"volume": 15.06, "a": 3.92}, "minus_measured": {"volume": 0.23, "a": 0.02}, "volume_above_measured_percent": 1.6, "magnetic_order": "none"}, {"method": "PBE+D3", "program": "our DFT code", "values": {"volume": 14.61, "a": 3.88}, "minus_measured": {"volume": -0.22, "a": -0.02}, "volume_above_measured_percent": -1.5, "magnetic_order": "none", "vCPU_hours": 0.25, "longest_run": "Our DFT code, PBE+D3 single point (8 atoms, 432 k-points, spin-polarised, light settings): 24 s on 4 vCPUs (Intel Xeon)"}, {"method": "rev-vdW-DF2", "program": "VASP 6.6.1", "values": {"volume": 14.82, "a": 3.899}, "minus_measured": {"volume": -0.01, "a": -0.001}, "volume_above_measured_percent": -0.1, "magnetic_order": "none"}, {"method": "revPBE+D3", "program": "our DFT code", "values": {"volume": 14.38, "a": 3.86}, "minus_measured": {"volume": -0.45, "a": -0.04}, "volume_above_measured_percent": -3.1, "magnetic_order": "none", "vCPU_hours": 0.27, "longest_run": "Our DFT code, revPBE+D3 single point (8 atoms, 432 k-points, spin-polarised, light settings): 23 s on 4 vCPUs (Intel Xeon)"}, {"method": "rVV10", "program": "VASP 6.6.1", "values": {"volume": 15.48, "a": 3.956}, "minus_measured": {"volume": 0.65, "a": 0.056}, "volume_above_measured_percent": 4.4, "magnetic_order": "none"}, {"method": "vdW-DF-cx", "program": "VASP 6.6.1", "values": {"volume": 14.58, "a": 3.878}, "minus_measured": {"volume": -0.25, "a": -0.022}, "volume_above_measured_percent": -1.7, "magnetic_order": "none"}, {"method": "vdW-DF2", "program": "VASP 6.6.1", "values": {"volume": 16.36, "a": 4.03}, "minus_measured": {"volume": 1.53, "a": 0.13}, "volume_above_measured_percent": 10.3, "magnetic_order": "none"}, {"method": "vdW-DF3-opt2", "program": "VASP 6.6.1", "values": {"volume": 14.77, "a": 3.895}, "minus_measured": {"volume": -0.06, "a": -0.005}, "volume_above_measured_percent": -0.4, "magnetic_order": "none"}], "meta-GGAs": [{"method": "LAK", "program": "VASP 6.6.1", "values": {"volume": 15.55, "a": 3.962}, "minus_measured": {"volume": 0.72, "a": 0.062}, "volume_above_measured_percent": 4.9, "magnetic_order": "none"}, {"method": "MS2", "program": "VASP 6.6.1", "values": {"volume": 14.66, "a": 3.885}, "minus_measured": {"volume": -0.17, "a": -0.015}, "volume_above_measured_percent": -1.1, "magnetic_order": "none"}, {"method": "revTPSS", "program": "VASP 6.6.1", "values": {"volume": 14.58, "a": 3.878}, "minus_measured": {"volume": -0.25, "a": -0.022}, "volume_above_measured_percent": -1.7, "magnetic_order": "none"}, {"method": "r²SCAN", "program": "our DFT code", "values": {"volume": 14.78, "a": 3.896}, "minus_measured": {"volume": -0.05, "a": -0.004}, "volume_above_measured_percent": -0.3, "magnetic_order": "none", "vCPU_hours": 0.34, "longest_run": "Our DFT code, r²SCAN single point (8 atoms, 432 k-points, spin-polarised, light settings): 58 s on 4 vCPUs (Intel Xeon)"}, {"method": "r²SCAN", "program": "VASP 6.6.1", "values": {"volume": 14.8, "a": 3.897}, "minus_measured": {"volume": -0.03, "a": -0.003}, "volume_above_measured_percent": -0.2, "magnetic_order": "none"}, {"method": "r²SCAN", "program": "ABINIT 10.8.3", "values": {"volume": 14.83, "a": 3.9}, "minus_measured": {"volume": 0.0, "a": 0.0}, "volume_above_measured_percent": 0.0, "magnetic_order": "none"}, {"method": "r²SCAN+D3", "program": "our DFT code", "values": {"volume": 14.56, "a": 3.876}, "minus_measured": {"volume": -0.27, "a": -0.024}, "volume_above_measured_percent": -1.8, "magnetic_order": "none", "vCPU_hours": 0.35, "longest_run": "Our DFT code, r²SCAN+D3 single point (8 atoms, 432 k-points, spin-polarised, light settings): 56 s on 4 vCPUs (Intel Xeon)"}, {"method": "r²SCAN+D4", "program": "our DFT code", "values": {"volume": 14.63, "a": 3.883}, "minus_measured": {"volume": -0.2, "a": -0.017}, "volume_above_measured_percent": -1.3, "magnetic_order": "none", "vCPU_hours": 0.34, "longest_run": "Our DFT code, r²SCAN+D4 single point (8 atoms, 432 k-points, spin-polarised, light settings): 55 s on 4 vCPUs (Intel Xeon)"}, {"method": "r²SCAN+rVV10", "program": "our DFT code", "values": {"volume": 14.63, "a": 3.882}, "minus_measured": {"volume": -0.2, "a": -0.018}, "volume_above_measured_percent": -1.3, "magnetic_order": "none", "vCPU_hours": 0.38, "longest_run": "Our DFT code, r²SCAN+rVV10 single point (8 atoms, 432 k-points, spin-polarised, light settings): 60 s on 4 vCPUs (Intel Xeon)"}, {"method": "SCAN", "program": "VASP 6.6.1", "values": {"volume": 14.63, "a": 3.882}, "minus_measured": {"volume": -0.2, "a": -0.018}, "volume_above_measured_percent": -1.4, "magnetic_order": "none"}], "hybrid functionals": [{"method": "B3LYP", "program": "our DFT code", "values": {"volume": 15.29, "a": 3.94}, "minus_measured": {"volume": 0.46, "a": 0.04}, "volume_above_measured_percent": 3.1, "magnetic_order": "none", "vCPU_hours": 2.2, "longest_run": "Our DFT code, B3LYP relaxation (4 atoms, 500 k-points, 5 steps): 4.9 min on 16 vCPUs (Intel Xeon)"}, {"method": "HSE06", "program": "our DFT code", "values": {"volume": 14.64, "a": 3.883}, "minus_measured": {"volume": -0.19, "a": -0.017}, "volume_above_measured_percent": -1.3, "magnetic_order": "none", "vCPU_hours": 1.2, "longest_run": "Our DFT code, HSE06 relaxation (4 atoms, 500 k-points, 4 steps): 1.9 min on 16 vCPUs (Intel Xeon)"}, {"method": "HSE06", "program": "VASP 6.6.1", "values": {"volume": 14.66, "a": 3.885}, "minus_measured": {"volume": -0.17, "a": -0.015}, "volume_above_measured_percent": -1.1, "magnetic_order": "ferromagnetic, too faint to trust"}, {"method": "HSE06+D3", "program": "our DFT code", "values": {"volume": 14.01, "a": 3.827}, "minus_measured": {"volume": -0.82, "a": -0.073}, "volume_above_measured_percent": -5.5, "magnetic_order": "none", "vCPU_hours": 1.1, "longest_run": "Our DFT code, HSE06+D3 relaxation (4 atoms, 500 k-points, 5 steps): 83 s on 16 vCPUs (AMD EPYC)"}, {"method": "HSEsol", "program": "our DFT code", "values": {"volume": 14.25, "a": 3.849}, "minus_measured": {"volume": -0.58, "a": -0.051}, "volume_above_measured_percent": -3.9, "magnetic_order": "none", "vCPU_hours": 0.93, "longest_run": "Our DFT code, r²SCAN single point (8 atoms, 432 k-points, spin-polarised, light settings): 58 s on 4 vCPUs (Intel Xeon)"}, {"method": "PBE0", "program": "our DFT code", "values": {"volume": 14.64, "a": 3.884}, "minus_measured": {"volume": -0.19, "a": -0.016}, "volume_above_measured_percent": -1.2, "magnetic_order": "none", "vCPU_hours": 2.9, "longest_run": "Our DFT code, PBE0 single point (4 atoms, 500 k-points, spin-polarised): 5.0 min on 16 vCPUs (Intel Xeon)"}, {"method": "r²SCAN0", "program": "our DFT code", "values": {"volume": 14.46, "a": 3.867}, "minus_measured": {"volume": -0.37, "a": -0.033}, "volume_above_measured_percent": -2.5, "magnetic_order": "none", "vCPU_hours": 1.5, "longest_run": "Our DFT code, r²SCAN0 single point (4 atoms, 500 k-points): 99 s on 16 vCPUs (Intel Xeon)"}, {"method": "r²SCANh", "program": "our DFT code", "values": {"volume": 14.64, "a": 3.883}, "minus_measured": {"volume": -0.19, "a": -0.017}, "volume_above_measured_percent": -1.3, "magnetic_order": "none", "vCPU_hours": 1.6, "longest_run": "Our DFT code, r²SCANh single point (4 atoms, 500 k-points, spin-polarised): 2.0 min on 16 vCPUs (Intel Xeon)"}]}, "without_a_value": [{"methods": ["r²SCAN-L in VASP"], "why": "Our set-up doesn't run it."}, {"methods": ["OFR2 in VASP"], "why": "Our set-up doesn't run it."}]}